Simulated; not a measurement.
{"formula": "LiNiPO4", "space_group": "Pnma", "property": "cell", "units": {"volume": "Å³ per atom", "a": "Å", "b": "Å", "c": "Å"}, "notes": ["The measured volume is a single paper's, mostly at room temperature, and other papers' can differ from it by 1 or 2%.", "A calculated cell leaves out zero-point and thermal expansion, unless its method names them.", "The starting structure is a measured one from the Crystallography Open Database, with 28 atoms in the primitive cell.", "The ground states with a U are in r²SCAN+U (U = 2.4 eV on Ni) and PBE+U (U = 6.2 eV on Ni).", "Each ground state has the lowest of a few collinear magnetic orders, which needn't be the real crystal's.", "A method without structure_from relaxed the crystal itself. Its time sums all of its runs on this crystal, with any search of magnetic orders. A method with structure_from starts from that ground state, whose runs its time leaves out, and so does one with relaxed_again_from, which then relaxes the crystal by its own method. Runs on elements and free atoms, which many crystals share, are mostly left out too. Machines differ, so like runs' times can differ severalfold. K-points are counted before symmetry."], "measured": [{"quantity": "volume", "value": 9.81, "conditions": "at an unlisted temperature", "source": "Abrahams and Easson, Acta Crystallographica C, 1993; COD 2001689"}, {"quantity": "a", "value": 10.032, "conditions": "at an unlisted temperature", "source": "Abrahams and Easson, Acta Crystallographica C, 1993; COD 2001689"}, {"quantity": "b", "value": 5.854, "conditions": "at an unlisted temperature", "source": "Abrahams and Easson, Acta Crystallographica C, 1993; COD 2001689"}, {"quantity": "c", "value": 4.677, "conditions": "at an unlisted temperature", "source": "Abrahams and Easson, Acta Crystallographica C, 1993; COD 2001689"}], "calculated": {"the local density approximation": [{"method": "LDA", "program": "our DFT code", "values": {"volume": 9.22, "a": 9.792, "b": 5.726, "c": 4.602}, "minus_measured": {"volume": -0.59, "a": -0.24, "b": -0.128, "c": -0.075}, "volume_above_measured_percent": -6.1, "magnetic_order": "antiferromagnetic", "vCPU_hours": 1.4, "longest_run": "Our DFT code, LDA single point with band energies (28 atoms, 150 k-points, bands at 20 k-points, spin-polarised): 35 s on 16 vCPUs (Intel Xeon)"}], "GGAs": [{"method": "AM05", "program": "VASP 6.6.1", "values": {"volume": 9.74, "a": 9.977, "b": 5.844, "c": 4.678}, "minus_measured": {"volume": -0.07, "a": -0.055, "b": -0.01, "c": 0.001}, "volume_above_measured_percent": -0.7, "magnetic_order": "antiferromagnetic"}, {"method": "BLYP", "program": "our DFT code", "values": {"volume": 10.42, "a": 10.236, "b": 5.986, "c": 4.763}, "minus_measured": {"volume": 0.61, "a": 0.204, "b": 0.132, "c": 0.086}, "volume_above_measured_percent": 6.2, "magnetic_order": "antiferromagnetic", "vCPU_hours": 1.1, "longest_run": "Our DFT code, BLYP single point with band energies (28 atoms, 140 k-points, bands at 73 k-points, spin-polarised): 46 s on 16 vCPUs (Intel Xeon)"}, {"method": "PBE", "program": "our DFT code", "values": {"volume": 10.1, "a": 10.113, "b": 5.92, "c": 4.722}, "minus_measured": {"volume": 0.29, "a": 0.081, "b": 0.066, "c": 0.045}, "volume_above_measured_percent": 2.9, "magnetic_order": "antiferromagnetic", "vCPU_hours": 1.0, "longest_run": "Our DFT code, PBE single point with band energies (28 atoms, 144 k-points, bands at 72 k-points, spin-polarised): 47 s on 16 vCPUs (Intel Xeon)"}, {"method": "PBEsol", "program": "our DFT code", "values": {"volume": 9.65, "a": 9.946, "b": 5.821, "c": 4.666}, "minus_measured": {"volume": -0.16, "a": -0.086, "b": -0.033, "c": -0.011}, "volume_above_measured_percent": -1.6, "magnetic_order": "antiferromagnetic", "vCPU_hours": 1.1, "longest_run": "Our DFT code, PBEsol single point with band energies (28 atoms, 144 k-points, bands at 72 k-points, spin-polarised): 41 s on 16 vCPUs (Intel Xeon)"}, {"method": "revPBE", "program": "our DFT code", "values": {"volume": 10.44, "a": 10.22, "b": 5.997, "c": 4.769}, "minus_measured": {"volume": 0.63, "a": 0.188, "b": 0.143, "c": 0.092}, "volume_above_measured_percent": 6.4, "magnetic_order": "antiferromagnetic", "vCPU_hours": 1.0, "longest_run": "Our DFT code, revPBE single point with band energies (28 atoms, 140 k-points, bands at 73 k-points, spin-polarised): 42 s on 16 vCPUs (Intel Xeon)"}, {"method": "RPBE", "program": "our DFT code", "values": {"volume": 10.54, "a": 10.255, "b": 6.02, "c": 4.78}, "minus_measured": {"volume": 0.73, "a": 0.223, "b": 0.166, "c": 0.103}, "volume_above_measured_percent": 7.4, "magnetic_order": "antiferromagnetic", "vCPU_hours": 1.5, "longest_run": "Our DFT code, RPBE single point with band energies (28 atoms, 120 k-points, bands at 72 k-points, spin-polarised): 47 s on 16 vCPUs (Intel Xeon)"}], "GGAs with dispersion forces": [{"method": "BEEF-vdW", "program": "VASP 6.6.1", "values": {"volume": 10.2, "a": 10.169, "b": 5.943, "c": 4.728}, "minus_measured": {"volume": 0.39, "a": 0.137, "b": 0.089, "c": 0.051}, "volume_above_measured_percent": 4.0, "magnetic_order": "antiferromagnetic"}, {"method": "optB86b-vdW", "program": "VASP 6.6.1", "values": {"volume": 9.79, "a": 10.002, "b": 5.852, "c": 4.685}, "minus_measured": {"volume": -0.02, "a": -0.03, "b": -0.002, "c": 0.008}, "volume_above_measured_percent": -0.2, "magnetic_order": "antiferromagnetic"}, {"method": "optB88-vdW", "program": "VASP 6.6.1", "values": {"volume": 9.89, "a": 10.045, "b": 5.872, "c": 4.696}, "minus_measured": {"volume": 0.08, "a": 0.013, "b": 0.018, "c": 0.019}, "volume_above_measured_percent": 0.8, "magnetic_order": "antiferromagnetic"}, {"method": "PBE+D3", "program": "our DFT code", "caution": "Some of these results are doubtful; see the notes after them.", "values": {"volume": 9.8, "a": 10.02, "b": 5.853, "c": 4.68}, "minus_measured": {"volume": -0.01, "a": -0.012, "b": -0.001, "c": 0.003}, "volume_above_measured_percent": -0.1, "magnetic_order": "antiferromagnetic", "vCPU_hours": 1.0, "longest_run": "Our DFT code, PBE+D3 single point with band energies (28 atoms, 144 k-points, bands at 72 k-points, spin-polarised): 41 s on 16 vCPUs (Intel Xeon)", "notes_on_the_results": {"notes": ["D3's coefficients change steeply with this crystal's size, which may have given it a false cell, energy, modulus or magnetic order."]}}, {"method": "rev-vdW-DF2", "program": "VASP 6.6.1", "values": {"volume": 9.82, "a": 10.017, "b": 5.858, "c": 4.688}, "minus_measured": {"volume": 0.01, "a": -0.015, "b": 0.004, "c": 0.011}, "volume_above_measured_percent": 0.1, "magnetic_order": "antiferromagnetic"}, {"method": "revPBE+D3", "program": "our DFT code", "caution": "Some of these results are doubtful; see the notes after them.", "values": {"volume": 9.81, "a": 10.023, "b": 5.853, "c": 4.682}, "minus_measured": {"volume": 0.0, "a": -0.009, "b": -0.001, "c": 0.005}, "volume_above_measured_percent": 0.0, "magnetic_order": "antiferromagnetic", "vCPU_hours": 1.1, "longest_run": "Our DFT code, revPBE+D3 single point with band energies (28 atoms, 144 k-points, bands at 72 k-points, spin-polarised): 46 s on 16 vCPUs (Intel Xeon)", "notes_on_the_results": {"notes": ["D3's coefficients change steeply with this crystal's size, which may have given it a false cell, energy, modulus or magnetic order."]}}, {"method": "rVV10", "program": "VASP 6.6.1", "values": {"volume": 10.06, "a": 10.111, "b": 5.904, "c": 4.719}, "minus_measured": {"volume": 0.25, "a": 0.079, "b": 0.05, "c": 0.042}, "volume_above_measured_percent": 2.6, "magnetic_order": "antiferromagnetic"}, {"method": "vdW-DF-cx", "program": "VASP 6.6.1", "values": {"volume": 9.74, "a": 9.969, "b": 5.84, "c": 4.684}, "minus_measured": {"volume": -0.07, "a": -0.063, "b": -0.014, "c": 0.007}, "volume_above_measured_percent": -0.7, "magnetic_order": "antiferromagnetic"}, {"method": "vdW-DF2", "program": "VASP 6.6.1", "values": {"volume": 10.51, "a": 10.272, "b": 5.999, "c": 4.774}, "minus_measured": {"volume": 0.7, "a": 0.24, "b": 0.145, "c": 0.097}, "volume_above_measured_percent": 7.1, "magnetic_order": "antiferromagnetic"}, {"method": "vdW-DF3-opt2", "program": "VASP 6.6.1", "values": {"volume": 9.75, "a": 9.995, "b": 5.842, "c": 4.677}, "minus_measured": {"volume": -0.06, "a": -0.037, "b": -0.012, "c": 0.0}, "volume_above_measured_percent": -0.6, "magnetic_order": "antiferromagnetic"}], "meta-GGAs": [{"method": "LAK", "program": "VASP 6.6.1", "values": {"volume": 9.98, "a": 10.112, "b": 5.893, "c": 4.688}, "minus_measured": {"volume": 0.17, "a": 0.08, "b": 0.039, "c": 0.011}, "volume_above_measured_percent": 1.7, "magnetic_order": "antiferromagnetic"}, {"method": "MS2", "program": "VASP 6.6.1", "values": {"volume": 9.7, "a": 9.988, "b": 5.833, "c": 4.664}, "minus_measured": {"volume": -0.11, "a": -0.044, "b": -0.021, "c": -0.013}, "volume_above_measured_percent": -1.1, "magnetic_order": "antiferromagnetic"}, {"method": "r²SCAN", "program": "our DFT code", "values": {"volume": 9.75, "a": 10.007, "b": 5.843, "c": 4.668}, "minus_measured": {"volume": -0.06, "a": -0.025, "b": -0.011, "c": -0.009}, "volume_above_measured_percent": -0.6, "magnetic_order": "antiferromagnetic", "vCPU_hours": 1.1, "longest_run": "Our DFT code, r²SCAN single point with band energies (28 atoms, 144 k-points, bands at 19 k-points, spin-polarised): 36 s on 16 vCPUs (Intel Xeon)"}, {"method": "r²SCAN+D3", "program": "our DFT code", "values": {"volume": 9.62, "a": 9.959, "b": 5.814, "c": 4.652}, "minus_measured": {"volume": -0.19, "a": -0.073, "b": -0.04, "c": -0.025}, "volume_above_measured_percent": -2.0, "magnetic_order": "antiferromagnetic", "vCPU_hours": 1.4, "longest_run": "Our DFT code, r²SCAN+D3 single point with band energies (28 atoms, 144 k-points, bands at 72 k-points, spin-polarised): 68 s on 16 vCPUs (Intel Xeon)"}, {"method": "r²SCAN+D4", "program": "our DFT code", "values": {"volume": 9.64, "a": 9.964, "b": 5.819, "c": 4.655}, "minus_measured": {"volume": -0.17, "a": -0.068, "b": -0.035, "c": -0.022}, "volume_above_measured_percent": -1.7, "magnetic_order": "antiferromagnetic", "vCPU_hours": 1.1, "longest_run": "Our DFT code, r²SCAN+D4 relaxation (28 atoms, 144 k-points, spin-polarised, 5 steps): 43 s on 16 vCPUs (Intel Xeon)"}, {"method": "r²SCAN+rVV10", "program": "our DFT code", "values": {"volume": 9.63, "a": 9.955, "b": 5.816, "c": 4.655}, "minus_measured": {"volume": -0.18, "a": -0.077, "b": -0.038, "c": -0.022}, "volume_above_measured_percent": -1.9, "magnetic_order": "antiferromagnetic", "vCPU_hours": 1.4, "longest_run": "Our DFT code, r²SCAN+rVV10 single point with band energies (28 atoms, 144 k-points, bands at 72 k-points, spin-polarised): 47 s on 16 vCPUs (Intel Xeon)"}], "functionals with a Hubbard U": [{"method": "PBE+U", "program": "our DFT code", "values": {"volume": 10.27, "a": 10.207, "b": 5.945, "c": 4.74}, "minus_measured": {"volume": 0.46, "a": 0.175, "b": 0.091, "c": 0.063}, "volume_above_measured_percent": 4.7, "magnetic_order": "antiferromagnetic", "vCPU_hours": 0.92, "longest_run": "Our DFT code, PBE+U single point with band energies (28 atoms, 140 k-points, bands at 25 k-points, spin-polarised): 40 s on 16 vCPUs (AMD EPYC)"}, {"method": "r²SCAN+U", "program": "our DFT code", "values": {"volume": 9.81, "a": 10.036, "b": 5.852, "c": 4.676}, "minus_measured": {"volume": 0.0, "a": 0.004, "b": -0.002, "c": -0.001}, "volume_above_measured_percent": 0.0, "magnetic_order": "antiferromagnetic", "vCPU_hours": 1.2, "longest_run": "Our DFT code, r²SCAN+U single point with band energies (28 atoms, 144 k-points, bands at 73 k-points, spin-polarised): 61 s on 16 vCPUs (Intel Xeon)"}], "hybrid functionals": [{"method": "B3LYP", "program": "our DFT code", "values": {"volume": 10.08, "a": 10.14, "b": 5.911, "c": 4.711}, "minus_measured": {"volume": 0.27, "a": 0.108, "b": 0.057, "c": 0.034}, "volume_above_measured_percent": 2.8, "magnetic_order": "antiferromagnetic", "vCPU_hours": 5.0, "longest_run": "Our DFT code, B3LYP relaxation (28 atoms, 24 k-points, spin-polarised, 7 steps): 3.2 min on 16 vCPUs (Intel Xeon)"}, {"method": "HSE06", "program": "our DFT code", "values": {"volume": 9.84, "a": 10.054, "b": 5.862, "c": 4.676}, "minus_measured": {"volume": 0.03, "a": 0.022, "b": 0.008, "c": -0.001}, "volume_above_measured_percent": 0.3, "magnetic_order": "antiferromagnetic", "vCPU_hours": 5.3, "longest_run": "Our DFT code, HSE06 single point (28 atoms, 24 k-points, spin-polarised): 4.5 min on 16 vCPUs (AMD EPYC)"}, {"method": "HSE06+D3", "program": "our DFT code", "caution": "Some of these results are doubtful; see the notes after them.", "values": {"volume": 9.56, "a": 9.966, "b": 5.799, "c": 4.633}, "minus_measured": {"volume": -0.25, "a": -0.066, "b": -0.055, "c": -0.044}, "volume_above_measured_percent": -2.5, "magnetic_order": "antiferromagnetic", "vCPU_hours": 4.5, "longest_run": "Our DFT code, HSE06+D3 single point (28 atoms, 24 k-points, spin-polarised): 2.9 min on 16 vCPUs (Intel Xeon)", "notes_on_the_results": {"notes": ["D3's coefficients change steeply with this crystal's size, which may have given it a false cell, energy, modulus or magnetic order."]}}, {"method": "HSEsol", "program": "our DFT code", "values": {"volume": 9.53, "a": 9.941, "b": 5.79, "c": 4.637}, "minus_measured": {"volume": -0.28, "a": -0.091, "b": -0.064, "c": -0.04}, "volume_above_measured_percent": -2.8, "magnetic_order": "antiferromagnetic", "vCPU_hours": 14, "longest_run": "Our DFT code, HSEsol relaxation (28 atoms, 24 k-points, spin-polarised, 6 steps): 18 min on 16 vCPUs (Intel Xeon)"}, {"method": "PBE0", "program": "our DFT code", "values": {"volume": 9.83, "a": 10.049, "b": 5.858, "c": 4.675}, "minus_measured": {"volume": 0.02, "a": 0.017, "b": 0.004, "c": -0.002}, "volume_above_measured_percent": 0.2, "magnetic_order": "antiferromagnetic", "vCPU_hours": 5.2, "longest_run": "Our DFT code, PBE0 single point (28 atoms, 24 k-points, spin-polarised): 4.4 min on 16 vCPUs (AMD EPYC)"}, {"method": "r²SCAN0", "program": "our DFT code", "values": {"volume": 9.64, "a": 9.98, "b": 5.818, "c": 4.647}, "minus_measured": {"volume": -0.17, "a": -0.052, "b": -0.036, "c": -0.03}, "volume_above_measured_percent": -1.8, "magnetic_order": "antiferromagnetic", "vCPU_hours": 4.9, "longest_run": "Our DFT code, r²SCAN0 relaxation (28 atoms, 24 k-points, spin-polarised, 6 steps): 3.2 min on 16 vCPUs (Intel Xeon)"}, {"method": "r²SCANh", "program": "our DFT code", "values": {"volume": 9.7, "a": 9.991, "b": 5.831, "c": 4.661}, "minus_measured": {"volume": -0.11, "a": -0.041, "b": -0.023, "c": -0.016}, "volume_above_measured_percent": -1.2, "magnetic_order": "antiferromagnetic", "vCPU_hours": 4.3, "longest_run": "Our DFT code, r²SCANh single point (28 atoms, 24 k-points, spin-polarised): 2.7 min on 16 vCPUs (Intel Xeon)"}]}, "without_a_value": [{"methods": ["SCAN in VASP"], "why": "Our set-up doesn't run it."}, {"methods": ["revTPSS in VASP"], "why": "Our set-up doesn't run it."}, {"methods": ["r²SCAN-L in VASP"], "why": "Our set-up doesn't run it."}, {"methods": ["OFR2 in VASP"], "why": "Our set-up doesn't run it."}]}